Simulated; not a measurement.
{"formula": "CaMoO4", "space_group": "I4_1/a", "property": "formation and cohesive energy", "units": {"formation energy": "eV per atom", "cohesive energy": "eV per atom"}, "notes": ["A measured enthalpy of formation is usually for about 298 K, and from the elements in their standard states. It includes zero-point motion and the heat that the compound and its elements take up from 0 K, which a calculated formation energy leaves out.", "The measured volume is a single paper's, mostly at room temperature, and other papers' can differ from it by 1 or 2%.", "The starting structure is a measured one from the Crystallography Open Database, with 12 atoms in the primitive cell.", "The ground states with a U are in PBE+U (U = 4.38 eV on Mo).", "A method without structure_from relaxed the crystal itself. Its time sums all of its runs on this crystal, with any search of magnetic orders. A method with structure_from starts from that ground state, whose runs its time leaves out, and so does one with relaxed_again_from, which then relaxes the crystal by its own method. Runs on elements and free atoms, which many crystals share, are mostly left out too. Machines differ, so like runs' times can differ severalfold. K-points are counted before symmetry."], "measured": [{"quantity": "enthalpy of formation", "value": -2.671, "conditions": "at room temperature, taken here to be of the form with space group I4_1/a", "source": "quoted by Friedrich et al., arXiv:1811.08952, 2018"}, {"quantity": "cohesive energy", "value": 5.84, "conditions": "as an enthalpy, which we made from the first enthalpy of formation above and the elements' measured enthalpies of atomisation at 298 K", "source": "for the elements, Cox et al., CODATA Key Values for Thermodynamics, 1989; McBride et al., NASA Glenn Coefficients for Calculating Thermodynamic Properties of Individual Species, 2002", "remark": "Vibrations, and the free atoms' spin–orbit coupling, usually put such a value below the cohesive energy that is calculated without them, most of all with light or with heavy elements."}], "calculated": {"learned potentials": [{"method": "PET-MAD (a learned potential that was trained on r²SCAN), at its own relaxed structure and not DFT's", "program": "UPET 0.3.1; MACE 0.3.16; ASE 3.30", "values": {"formation energy": -2.751}, "minus_measured": {"formation energy": -0.08}, "vCPU_hours": 0.52, "longest_run": "The learned potentials MACE-MPA-0, PET-MAD, PET-OMat and PET-OMATPES, relaxation in each (20 atoms): 80 s on 4 vCPUs (AMD EPYC)", "time_is_shared_with": ["PET-OMATPES"]}, {"method": "PET-OMATPES (a learned potential that was trained on r²SCAN), at its own relaxed structure and not DFT's", "program": "UPET 0.3.1; MACE 0.3.16; ASE 3.30", "values": {"formation energy": -2.744}, "minus_measured": {"formation energy": -0.073}, "vCPU_hours": 0.52, "longest_run": "The learned potentials MACE-MPA-0, PET-MAD, PET-OMat and PET-OMATPES, relaxation in each (20 atoms): 80 s on 4 vCPUs (AMD EPYC)", "time_is_shared_with": ["PET-MAD"]}], "the local density approximation": [{"method": "LDA", "program": "our DFT code", "notes": ["Its PAW files were made for PBE, and in tests two programs' LDA formation energies typically differed by 0.01 eV per atom, and by 0.02 in oxides."], "values": {"formation energy": -2.851}, "minus_measured": {"formation energy": -0.18}, "volume_above_measured_percent": -6.5, "vCPU_hours": 0.038, "longest_run": "Our DFT code, LDA relaxation (12 atoms, 75 k-points, 5 steps): 12 s on 4 vCPUs (Intel Xeon)"}], "GGAs": [{"method": "BLYP", "program": "our DFT code", "values": {"formation energy": -2.718}, "minus_measured": {"formation energy": -0.047}, "volume_above_measured_percent": 7.2, "vCPU_hours": 0.048, "longest_run": "Our DFT code, BLYP relaxation (12 atoms, 75 k-points, 9 steps): 19 s on 4 vCPUs (Intel Xeon)"}, {"method": "PBE", "program": "VASP 6.6.1", "values": {"formation energy": -2.552}, "minus_measured": {"formation energy": 0.119}, "volume_above_measured_percent": 3.5}, {"method": "PBE", "program": "our DFT code", "values": {"formation energy": -2.55}, "minus_measured": {"formation energy": 0.121}, "volume_above_measured_percent": 3.6, "vCPU_hours": 0.029, "longest_run": "Our DFT code, PBE relaxation (12 atoms, 75 k-points, 5 steps): 8 s on 4 vCPUs (Intel Xeon)"}, {"method": "PBEsol", "program": "our DFT code", "values": {"formation energy": -2.592}, "minus_measured": {"formation energy": 0.079}, "volume_above_measured_percent": -1.8, "vCPU_hours": 0.041, "longest_run": "Our DFT code, PBEsol relaxation (12 atoms, 75 k-points, 6 steps): 11 s on 4 vCPUs (Intel Xeon)"}, {"method": "PBEsol", "program": "VASP 6.6.1", "values": {"formation energy": -2.599}, "minus_measured": {"formation energy": 0.072}, "volume_above_measured_percent": -1.8}, {"method": "revPBE", "program": "our DFT code", "values": {"formation energy": -2.416}, "minus_measured": {"formation energy": 0.255}, "volume_above_measured_percent": 7.8, "vCPU_hours": 0.043, "longest_run": "Our DFT code, revPBE relaxation (12 atoms, 75 k-points, 6 steps): 17 s on 4 vCPUs (Intel Xeon)"}, {"method": "RPBE", "program": "our DFT code", "values": {"formation energy": -2.416}, "minus_measured": {"formation energy": 0.255}, "volume_above_measured_percent": 9.3, "vCPU_hours": 0.046, "longest_run": "Our DFT code, RPBE relaxation (12 atoms, 75 k-points, 7 steps): 19 s on 4 vCPUs (Intel Xeon)"}], "GGAs with dispersion forces": [{"method": "BEEF-vdW", "program": "VASP 6.6.1", "values": {"formation energy": -2.597}, "minus_measured": {"formation energy": 0.074}, "volume_above_measured_percent": 5.5}, {"method": "optB86b-vdW", "program": "VASP 6.6.1", "values": {"formation energy": -2.721}, "minus_measured": {"formation energy": -0.05}, "volume_above_measured_percent": -0.4}, {"method": "optB88-vdW", "program": "VASP 6.6.1", "values": {"formation energy": -2.82}, "minus_measured": {"formation energy": -0.149}, "volume_above_measured_percent": 0.4}, {"method": "PBE+D3", "program": "our DFT code", "values": {"formation energy": -2.584}, "minus_measured": {"formation energy": 0.087}, "volume_above_measured_percent": 0.5, "vCPU_hours": 0.038, "longest_run": "Our DFT code, PBE+D3 relaxation (12 atoms, 75 k-points, 6 steps): 10 s on 4 vCPUs (Intel Xeon)"}, {"method": "rev-vdW-DF2", "program": "VASP 6.6.1", "values": {"formation energy": -2.708}, "minus_measured": {"formation energy": -0.037}, "volume_above_measured_percent": 0.0}, {"method": "revPBE+D3", "program": "our DFT code", "values": {"formation energy": -2.484}, "minus_measured": {"formation energy": 0.187}, "volume_above_measured_percent": 1.3, "vCPU_hours": 0.032, "longest_run": "Our DFT code, revPBE+D3 relaxation (12 atoms, 75 k-points, 5 steps): 10 s on 4 vCPUs (Intel Xeon)"}, {"method": "rVV10", "program": "VASP 6.6.1", "values": {"formation energy": -2.76}, "minus_measured": {"formation energy": -0.089}, "volume_above_measured_percent": 1.6}, {"method": "vdW-DF-cx", "program": "VASP 6.6.1", "values": {"formation energy": -2.647}, "minus_measured": {"formation energy": 0.024}, "volume_above_measured_percent": -1.2}, {"method": "vdW-DF2", "program": "VASP 6.6.1", "values": {"formation energy": -2.926}, "minus_measured": {"formation energy": -0.255}, "volume_above_measured_percent": 6.7}, {"method": "vdW-DF3-opt2", "program": "VASP 6.6.1", "values": {"formation energy": -2.741}, "minus_measured": {"formation energy": -0.07}, "volume_above_measured_percent": -0.9}, {"method": "BEEF-vdW, with its ensemble's spread", "program": "VASP 6.6.1", "relaxed_again_from": "r²SCAN", "uncertainty_of_the_calculation": {"formation energy": 0.25}, "values": {"formation energy": -2.597}, "minus_measured": {"formation energy": 0.074}}], "meta-GGAs": [{"method": "LAK", "program": "VASP 6.6.1", "values": {"formation energy": -2.841}, "minus_measured": {"formation energy": -0.17}, "volume_above_measured_percent": 1.1}, {"method": "MS2", "program": "VASP 6.6.1", "values": {"formation energy": -2.586}, "minus_measured": {"formation energy": 0.085}, "volume_above_measured_percent": -0.2}, {"method": "revTPSS", "program": "VASP 6.6.1", "notes": ["In our tests this functional took one or more elements, which it isn't run on, to energies that seem too low by over 0.1 eV per atom. A compound could do the same."], "values": {"formation energy": -2.505}, "minus_measured": {"formation energy": 0.166}, "volume_above_measured_percent": 0.3}, {"method": "r²SCAN", "program": "our DFT code", "values": {"formation energy": -2.755, "cohesive energy": 5.93}, "minus_measured": {"formation energy": -0.084, "cohesive energy": 0.09}, "volume_above_measured_percent": -0.3, "vCPU_hours": 0.062, "longest_run": "Our DFT code, r²SCAN relaxation (12 atoms, 75 k-points, 5 steps): 17 s on 4 vCPUs (Intel Xeon)"}, {"method": "r²SCAN", "program": "VASP 6.6.1", "values": {"formation energy": -2.764, "cohesive energy": 5.92}, "minus_measured": {"formation energy": -0.093, "cohesive energy": 0.08}, "volume_above_measured_percent": -0.4}, {"method": "r²SCAN", "program": "ABINIT 10.8.3", "notes": ["With this program's PAW files, the formation energies of some oxides, nitrides and fluorides lay 0.04 to 0.07 eV per atom from another program's in tests."], "values": {"formation energy": -2.746}, "minus_measured": {"formation energy": -0.075}, "volume_above_measured_percent": -0.3}, {"method": "r²SCAN+D3", "program": "our DFT code", "values": {"formation energy": -2.775}, "minus_measured": {"formation energy": -0.104}, "volume_above_measured_percent": -1.7, "vCPU_hours": 0.074, "longest_run": "Our DFT code, r²SCAN+D3 single point with band energies (12 atoms, 75 k-points, bands at 80 k-points): 28 s on 4 vCPUs (Intel Xeon)"}, {"method": "r²SCAN+D4", "program": "our DFT code", "values": {"formation energy": -2.789}, "minus_measured": {"formation energy": -0.118}, "volume_above_measured_percent": -1.5, "vCPU_hours": 0.068, "longest_run": "Our DFT code, r²SCAN+D4 single point (12 atoms, 245 k-points): 21 s on 4 vCPUs (Intel Xeon)"}, {"method": "r²SCAN+rVV10", "program": "our DFT code", "values": {"formation energy": -2.795, "cohesive energy": 6.06}, "minus_measured": {"formation energy": -0.124, "cohesive energy": 0.22}, "volume_above_measured_percent": -1.9, "vCPU_hours": 0.13, "longest_run": "Our DFT code, r²SCAN+rVV10 relaxation (12 atoms, 75 k-points, 5 steps): 35 s on 4 vCPUs (Intel Xeon)"}, {"method": "SCAN", "program": "VASP 6.6.1", "values": {"formation energy": -2.775}, "minus_measured": {"formation energy": -0.104}, "volume_above_measured_percent": -1.3}], "functionals with a Hubbard U": [{"method": "PBE+U", "program": "our DFT code", "is_fitted_to_such_measurements": true, "notes": ["The reference energies of O₂, F₂, Cl₂ and each metal with a U, and most values of U, were fitted to measured formation enthalpies, which may have included this crystal's."], "values": {"formation energy": -2.623}, "minus_measured": {"formation energy": 0.048}, "volume_above_measured_percent": 3.6, "vCPU_hours": 0.051, "longest_run": "Our DFT code, PBE+U relaxation (12 atoms, 75 k-points, 6 steps): 13 s on 4 vCPUs (Intel Xeon)"}], "hybrid functionals": [{"method": "B3LYP", "program": "our DFT code", "values": {"formation energy": -2.763}, "minus_measured": {"formation energy": -0.092}, "volume_above_measured_percent": 3.8, "vCPU_hours": 0.52, "longest_run": "Our DFT code, B3LYP relaxation (12 atoms, 3×3×3 k-mesh, 5 steps): 87 s on 16 vCPUs (Intel Xeon)"}, {"method": "HSE06", "program": "our DFT code", "values": {"formation energy": -2.548}, "minus_measured": {"formation energy": 0.123}, "volume_above_measured_percent": 0.9, "vCPU_hours": 0.31, "longest_run": "Our DFT code, HSE06 relaxation (12 atoms, 3×3×3 k-mesh, 5 steps): 42 s on 16 vCPUs (Intel Xeon)"}, {"method": "HSE06", "program": "VASP 6.6.1", "values": {"formation energy": -2.554}, "minus_measured": {"formation energy": 0.117}, "volume_above_measured_percent": 0.8}, {"method": "HSE06+D3", "program": "our DFT code", "values": {"formation energy": -2.562}, "minus_measured": {"formation energy": 0.109}, "volume_above_measured_percent": -2.8, "vCPU_hours": 0.53, "longest_run": "Our DFT code, HSE06+D3 relaxation (12 atoms, 3×3×3 k-mesh, 4 steps): 71 s on 16 vCPUs (Intel Xeon)"}, {"method": "HSEsol", "program": "our DFT code", "values": {"formation energy": -2.603}, "minus_measured": {"formation energy": 0.068}, "volume_above_measured_percent": -3.0, "vCPU_hours": 0.32, "longest_run": "Our DFT code, HSEsol relaxation (12 atoms, 3×3×3 k-mesh, 5 steps): 42 s on 16 vCPUs (Intel Xeon)"}, {"method": "PBE0", "program": "our DFT code", "values": {"formation energy": -2.564}, "minus_measured": {"formation energy": 0.107}, "volume_above_measured_percent": 0.7, "vCPU_hours": 0.69, "longest_run": "Our DFT code, PBE0 relaxation (12 atoms, 3×3×3 k-mesh, 5 steps): 96 s on 16 vCPUs (Intel Xeon)"}, {"method": "r²SCAN0", "program": "our DFT code", "values": {"formation energy": -2.702}, "minus_measured": {"formation energy": -0.031}, "volume_above_measured_percent": -1.7, "vCPU_hours": 0.68, "longest_run": "Our DFT code, r²SCAN0 relaxation (12 atoms, 3×3×3 k-mesh, 5 steps): 1.9 min on 16 vCPUs (Intel Xeon)"}, {"method": "r²SCANh", "program": "our DFT code", "values": {"formation energy": -2.734}, "minus_measured": {"formation energy": -0.063}, "volume_above_measured_percent": -0.9, "vCPU_hours": 0.48, "longest_run": "Our DFT code, r²SCANh relaxation (12 atoms, 3×3×3 k-mesh, 4 steps): 79 s on 16 vCPUs (Intel Xeon)"}], "the RPA": [{"method": "RPA", "program": "VASP 6.6.1", "structure_from": "r²SCAN", "uncertainty_of_the_calculation": {"formation energy": 0.03, "cohesive energy": 0.05}, "notes": ["The RPA's orbitals, r²SCAN's and not PBEsol's, were chosen here partly because they matched measured energies and volumes slightly better, in tests that may have included this crystal."], "values": {"formation energy": -2.63, "cohesive energy": 5.58}, "minus_measured": {"formation energy": 0.04, "cohesive energy": -0.26}}], "quantum Monte Carlo and coupled clusters": [{"method": "AFQMC", "program": "Our DFT code; VASP 6.6.1", "structure_from": "r²SCAN", "uncertainty_of_the_calculation": {"cohesive energy": 0.1}, "notes": ["Our DFT code calculated the energy by auxiliary-field quantum Monte Carlo (AFQMC) for the structure that r²SCAN relaxed, in a supercell of 12 atoms at one k-point, with a basis made from PBEsol's orbitals. VASP carried it to the infinite crystal by the random-phase approximation (RPA) on Hartree–Fock orbitals."], "values": {"cohesive energy": 5.88}, "minus_measured": {"cohesive energy": 0.04}}, {"method": "diffusion Monte Carlo", "program": "QMCPACK 4.4.0; Quantum ESPRESSO 7.5", "structure_from": "r²SCAN", "uncertainty_of_the_calculation": {"cohesive energy": 0.09}, "notes": ["In our tests, compounds of Nb, Mo, Rh, Pd, W and Pt were bound too weakly, by up to 1.5 eV for each such atom, so the cohesive energy of CaMoO₄ may be up to 0.25 eV per atom too low, beyond its error."], "values": {"cohesive energy": 5.65}, "minus_measured": {"cohesive energy": -0.19}}]}, "without_a_value": [{"methods": ["AM05 in VASP"], "why": "It ran, and gave no value of this that we count. Its report says: Elemental O couldn't be calculated in AM05, so there is no formation energy."}, {"methods": ["r²SCAN-L in VASP"], "why": "Our set-up doesn't run it."}, {"methods": ["OFR2 in VASP"], "why": "Our set-up doesn't run it."}]}